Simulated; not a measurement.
{"formula": "Rb2O", "space_group": "Fm-3m", "property": "formation and cohesive energy", "units": {"formation energy": "eV per atom", "cohesive energy": "eV per atom"}, "notes": ["A measured enthalpy of formation is usually for about 298 K, and from the elements in their standard states. It includes zero-point motion and the heat that the compound and its elements take up from 0 K, which a calculated formation energy leaves out.", "The measured volume is a single paper's, mostly at room temperature, and other papers' can differ from it by 1 or 2%.", "The starting structure is a measured one from the Crystallography Open Database, with 3 atoms in the primitive cell.", "A method without structure_from relaxed the crystal itself. Its time sums all of its runs on this crystal, with any search of magnetic orders. A method with structure_from starts from that ground state, whose runs its time leaves out, and so does one with relaxed_again_from, which then relaxes the crystal by its own method. Runs on elements and free atoms, which many crystals share, are mostly left out too. Machines differ, so like runs' times can differ severalfold. K-points are counted before symmetry."], "measured": [{"quantity": "enthalpy of formation", "value": -1.171, "conditions": "at room temperature, taken here to be of the form with space group Fm-3m", "source": "quoted by Friedrich et al., arXiv:1811.08952, 2018"}, {"quantity": "cohesive energy", "value": 2.59, "conditions": "as an enthalpy, which we made from the first enthalpy of formation above and the elements' measured enthalpies of atomisation at 298 K", "source": "for the elements, Cox et al., CODATA Key Values for Thermodynamics, 1989", "remark": "Vibrations, and the free atoms' spin–orbit coupling, usually put such a value below the cohesive energy that is calculated without them, most of all with light or with heavy elements."}], "calculated": {"learned potentials": [{"method": "MACE-MPA-0 (a learned potential that was trained on PBE), at its own relaxed structure and not DFT's", "program": "UPET 0.3.1; MACE 0.3.16; ASE 3.30", "values": {"formation energy": -0.878}, "minus_measured": {"formation energy": 0.293}, "vCPU_hours": 0.43, "longest_run": "The learned potentials MACE-MPA-0, PET-MAD, PET-OMat and PET-OMATPES, relaxation in each (8 atoms): 48 s on 4 vCPUs (AMD EPYC)", "time_is_shared_with": ["PET-MAD", "PET-OMATPES", "PET-OMat"]}, {"method": "PET-MAD (a learned potential that was trained on r²SCAN), at its own relaxed structure and not DFT's", "program": "UPET 0.3.1; MACE 0.3.16; ASE 3.30", "values": {"formation energy": -1.061}, "minus_measured": {"formation energy": 0.11}, "vCPU_hours": 0.43, "longest_run": "The learned potentials MACE-MPA-0, PET-MAD, PET-OMat and PET-OMATPES, relaxation in each (8 atoms): 48 s on 4 vCPUs (AMD EPYC)", "time_is_shared_with": ["PET-OMATPES", "PET-OMat", "MACE-MPA-0"]}, {"method": "PET-OMat (a learned potential that was trained on PBE), at its own relaxed structure and not DFT's", "program": "UPET 0.3.1; MACE 0.3.16; ASE 3.30", "values": {"formation energy": -0.908}, "minus_measured": {"formation energy": 0.263}, "vCPU_hours": 0.43, "longest_run": "The learned potentials MACE-MPA-0, PET-MAD, PET-OMat and PET-OMATPES, relaxation in each (8 atoms): 48 s on 4 vCPUs (AMD EPYC)", "time_is_shared_with": ["PET-MAD", "PET-OMATPES", "MACE-MPA-0"]}, {"method": "PET-OMATPES (a learned potential that was trained on r²SCAN), at its own relaxed structure and not DFT's", "program": "UPET 0.3.1; MACE 0.3.16; ASE 3.30", "values": {"formation energy": -1.14}, "minus_measured": {"formation energy": 0.031}, "vCPU_hours": 0.43, "longest_run": "The learned potentials MACE-MPA-0, PET-MAD, PET-OMat and PET-OMATPES, relaxation in each (8 atoms): 48 s on 4 vCPUs (AMD EPYC)", "time_is_shared_with": ["PET-MAD", "PET-OMat", "MACE-MPA-0"]}], "the local density approximation": [{"method": "LDA", "program": "our DFT code", "notes": ["Its PAW files were made for PBE, and in tests two programs' LDA formation energies typically differed by 0.01 eV per atom, and by 0.02 in oxides."], "values": {"formation energy": -1.188}, "minus_measured": {"formation energy": -0.017}, "volume_above_measured_percent": -8.9, "vCPU_hours": 0.018, "longest_run": "Our DFT code, LDA single point (3 atoms, 5×5×5 k-mesh, spin-polarised): 3 s on 4 vCPUs (AMD EPYC)"}], "GGAs": [{"method": "BLYP", "program": "our DFT code", "values": {"formation energy": -0.991}, "minus_measured": {"formation energy": 0.18}, "volume_above_measured_percent": 11.6, "vCPU_hours": 0.019, "longest_run": "Our DFT code, BLYP single point with band energies (3 atoms, 5×5×5 k-mesh, bands at 47 k-points): 5 s on 4 vCPUs (Intel Xeon)"}, {"method": "PBE", "program": "VASP 6.6.1", "values": {"formation energy": -0.895}, "minus_measured": {"formation energy": 0.276}, "volume_above_measured_percent": 5.8}, {"method": "PBE", "program": "our DFT code", "values": {"formation energy": -0.894}, "minus_measured": {"formation energy": 0.277}, "volume_above_measured_percent": 6.0, "vCPU_hours": 0.016, "longest_run": "Our DFT code, PBE single point (3 atoms, 5×5×5 k-mesh, spin-polarised): 3 s on 4 vCPUs (AMD EPYC)"}, {"method": "PBEsol", "program": "our DFT code", "values": {"formation energy": -0.966}, "minus_measured": {"formation energy": 0.205}, "volume_above_measured_percent": -2.1, "vCPU_hours": 0.018, "longest_run": "Our DFT code, PBEsol single point with band energies (3 atoms, 5×5×5 k-mesh, bands at 47 k-points): 5 s on 4 vCPUs (Intel Xeon)"}, {"method": "PBEsol", "program": "VASP 6.6.1", "values": {"formation energy": -0.969}, "minus_measured": {"formation energy": 0.202}, "volume_above_measured_percent": -2.1}, {"method": "revPBE", "program": "our DFT code", "values": {"formation energy": -0.768}, "minus_measured": {"formation energy": 0.403}, "volume_above_measured_percent": 12.8, "vCPU_hours": 0.018, "longest_run": "Our DFT code, revPBE single point with band energies (3 atoms, 5×5×5 k-mesh, bands at 47 k-points): 4 s on 4 vCPUs (Intel Xeon)"}, {"method": "RPBE", "program": "our DFT code", "values": {"formation energy": -0.754}, "minus_measured": {"formation energy": 0.417}, "volume_above_measured_percent": 15.2, "vCPU_hours": 0.016, "longest_run": "Our DFT code, RPBE single point (3 atoms, 5×5×5 k-mesh, spin-polarised): 3 s on 4 vCPUs (AMD EPYC)"}], "GGAs with dispersion forces": [{"method": "BEEF-vdW", "program": "VASP 6.6.1", "values": {"formation energy": -0.953}, "minus_measured": {"formation energy": 0.218}, "volume_above_measured_percent": 10.1}, {"method": "optB86b-vdW", "program": "VASP 6.6.1", "values": {"formation energy": -1.096}, "minus_measured": {"formation energy": 0.075}, "volume_above_measured_percent": -0.3}, {"method": "optB88-vdW", "program": "VASP 6.6.1", "values": {"formation energy": -1.169}, "minus_measured": {"formation energy": 0.002}, "volume_above_measured_percent": 0.6}, {"method": "PBE+D3", "program": "our DFT code", "values": {"formation energy": -1.021}, "minus_measured": {"formation energy": 0.15}, "volume_above_measured_percent": 0.9, "vCPU_hours": 0.019, "longest_run": "Our DFT code, PBE+D3 single point with band energies (3 atoms, 5×5×5 k-mesh, bands at 47 k-points): 5 s on 4 vCPUs (Intel Xeon)"}, {"method": "rev-vdW-DF2", "program": "VASP 6.6.1", "values": {"formation energy": -1.07}, "minus_measured": {"formation energy": 0.101}, "volume_above_measured_percent": 0.3}, {"method": "revPBE+D3", "program": "our DFT code", "values": {"formation energy": -0.984}, "minus_measured": {"formation energy": 0.187}, "volume_above_measured_percent": 3.5, "vCPU_hours": 0.017, "longest_run": "Our DFT code, revPBE+D3 single point (3 atoms, 5×5×5 k-mesh, spin-polarised): 3 s on 4 vCPUs (AMD EPYC)"}, {"method": "rVV10", "program": "VASP 6.6.1", "values": {"formation energy": -1.12}, "minus_measured": {"formation energy": 0.051}, "volume_above_measured_percent": 2.5}, {"method": "vdW-DF-cx", "program": "VASP 6.6.1", "values": {"formation energy": -1.039}, "minus_measured": {"formation energy": 0.132}, "volume_above_measured_percent": -1.0}, {"method": "vdW-DF2", "program": "VASP 6.6.1", "values": {"formation energy": -1.211}, "minus_measured": {"formation energy": -0.04}, "volume_above_measured_percent": 9.5}, {"method": "vdW-DF3-opt2", "program": "VASP 6.6.1", "values": {"formation energy": -1.1}, "minus_measured": {"formation energy": 0.071}, "volume_above_measured_percent": -0.9}, {"method": "BEEF-vdW, with its ensemble's spread", "program": "VASP 6.6.1", "relaxed_again_from": "r²SCAN+rVV10", "uncertainty_of_the_calculation": {"formation energy": 0.27}, "values": {"formation energy": -0.953}, "minus_measured": {"formation energy": 0.218}}], "meta-GGAs": [{"method": "LAK", "program": "VASP 6.6.1", "values": {"formation energy": -1.109}, "minus_measured": {"formation energy": 0.062}, "volume_above_measured_percent": 1.1}, {"method": "MS2", "program": "VASP 6.6.1", "values": {"formation energy": -0.938}, "minus_measured": {"formation energy": 0.233}, "volume_above_measured_percent": -1.2}, {"method": "revTPSS", "program": "VASP 6.6.1", "notes": ["In our tests this functional took one or more elements, which it isn't run on, to energies that seem too low by over 0.1 eV per atom. A compound could do the same."], "values": {"formation energy": -0.913}, "minus_measured": {"formation energy": 0.258}, "volume_above_measured_percent": 2.1}, {"method": "r²SCAN", "program": "our DFT code", "values": {"formation energy": -1.059, "cohesive energy": 2.5}, "minus_measured": {"formation energy": 0.112, "cohesive energy": -0.09}, "volume_above_measured_percent": 0.3, "vCPU_hours": 0.03, "longest_run": "Our DFT code, r²SCAN single point with band energies (3 atoms, 5×5×5 k-mesh, bands at 47 k-points): 8 s on 4 vCPUs (Intel Xeon)"}, {"method": "r²SCAN", "program": "VASP 6.6.1", "values": {"formation energy": -1.063, "cohesive energy": 2.5}, "minus_measured": {"formation energy": 0.108, "cohesive energy": -0.09}, "volume_above_measured_percent": 0.6}, {"method": "r²SCAN", "program": "ABINIT 10.8.3", "notes": ["With this program's PAW files, the formation energies of some oxides, nitrides and fluorides lay 0.04 to 0.07 eV per atom from another program's in tests."], "values": {"formation energy": -1.035}, "minus_measured": {"formation energy": 0.136}, "volume_above_measured_percent": 2.0}, {"method": "r²SCAN+D3", "program": "our DFT code", "values": {"formation energy": -1.126}, "minus_measured": {"formation energy": 0.045}, "volume_above_measured_percent": -1.8, "vCPU_hours": 0.019, "longest_run": "Our DFT code, r²SCAN+D3 relaxation (3 atoms, 5×5×5 k-mesh, 6 steps): 4 s on 4 vCPUs (AMD EPYC)"}, {"method": "r²SCAN+D4", "program": "our DFT code", "values": {"formation energy": -1.078}, "minus_measured": {"formation energy": 0.093}, "volume_above_measured_percent": -0.5, "vCPU_hours": 0.016, "longest_run": "Our DFT code, r²SCAN+D4 single point (3 atoms, 5×5×5 k-mesh, spin-polarised): 3 s on 4 vCPUs (AMD EPYC)"}, {"method": "r²SCAN+rVV10", "program": "our DFT code", "values": {"formation energy": -1.123, "cohesive energy": 2.63}, "minus_measured": {"formation energy": 0.048, "cohesive energy": 0.04}, "volume_above_measured_percent": -2.1, "vCPU_hours": 0.021, "longest_run": "Our DFT code, r²SCAN+rVV10 single point with band energies (3 atoms, 5×5×5 k-mesh, bands at 47 k-points): 6 s on 4 vCPUs (Intel Xeon)"}], "hybrid functionals": [{"method": "B3LYP", "program": "our DFT code", "values": {"formation energy": -1.005}, "minus_measured": {"formation energy": 0.166}, "volume_above_measured_percent": 6.1, "vCPU_hours": 0.088, "longest_run": "Our DFT code, r²SCAN single point (3 atoms, 8×8×8 k-mesh): 7 s on 4 vCPUs (Intel Xeon)"}, {"method": "HSE06", "program": "our DFT code", "values": {"formation energy": -0.852}, "minus_measured": {"formation energy": 0.319}, "volume_above_measured_percent": 1.5, "vCPU_hours": 0.084, "longest_run": "Our DFT code, r²SCAN single point (3 atoms, 8×8×8 k-mesh): 7 s on 4 vCPUs (Intel Xeon)"}, {"method": "HSE06", "program": "VASP 6.6.1", "values": {"formation energy": -0.854}, "minus_measured": {"formation energy": 0.317}, "volume_above_measured_percent": 1.7}, {"method": "HSE06+D3", "program": "our DFT code", "values": {"formation energy": -1.068}, "minus_measured": {"formation energy": 0.103}, "volume_above_measured_percent": -6.0, "vCPU_hours": 0.08, "longest_run": "Our DFT code, HSE06+D3 relaxation (3 atoms, 4×4×4 k-mesh, 6 steps): 6 s on 16 vCPUs (AMD EPYC)"}, {"method": "HSEsol", "program": "our DFT code", "values": {"formation energy": -0.931}, "minus_measured": {"formation energy": 0.24}, "volume_above_measured_percent": -4.1, "vCPU_hours": 0.076, "longest_run": "Our DFT code, r²SCAN single point (3 atoms, 8×8×8 k-mesh): 7 s on 4 vCPUs (Intel Xeon)"}, {"method": "PBE0", "program": "our DFT code", "values": {"formation energy": -0.876}, "minus_measured": {"formation energy": 0.295}, "volume_above_measured_percent": 1.1, "vCPU_hours": 0.08, "longest_run": "Our DFT code, r²SCAN single point (3 atoms, 8×8×8 k-mesh): 7 s on 4 vCPUs (Intel Xeon)"}, {"method": "r²SCAN0", "program": "our DFT code", "values": {"formation energy": -0.997}, "minus_measured": {"formation energy": 0.174}, "volume_above_measured_percent": -1.9, "vCPU_hours": 0.089, "longest_run": "Our DFT code, r²SCAN0 single point with band energies (3 atoms, 5×5×5 k-mesh, bands at 2 k-points): 8 s on 16 vCPUs (Intel Xeon)"}, {"method": "r²SCANh", "program": "our DFT code", "values": {"formation energy": -1.034}, "minus_measured": {"formation energy": 0.137}, "volume_above_measured_percent": -0.4, "vCPU_hours": 0.081, "longest_run": "Our DFT code, r²SCAN single point (3 atoms, 8×8×8 k-mesh): 7 s on 4 vCPUs (Intel Xeon)"}], "the RPA": [{"method": "RPA", "program": "VASP 6.6.1", "structure_from": "r²SCAN+rVV10", "uncertainty_of_the_calculation": {"formation energy": 0.03}, "notes": ["The RPA's orbitals, r²SCAN's and not PBEsol's, were chosen here partly because they matched measured energies and volumes slightly better, in tests that may have included this crystal."], "values": {"formation energy": -1.13}, "minus_measured": {"formation energy": 0.04}}], "quantum Monte Carlo and coupled clusters": [{"method": "AFQMC", "program": "Our DFT code; VASP 6.6.1", "structure_from": "r²SCAN+rVV10", "uncertainty_of_the_calculation": {"cohesive energy": 0.06}, "notes": ["Our DFT code calculated the energy by auxiliary-field quantum Monte Carlo (AFQMC) for the structure that r²SCAN+rVV10 relaxed, in a supercell of 12 atoms at one k-point, with a basis made from PBEsol's orbitals. VASP carried it to the infinite crystal by the random-phase approximation (RPA) on Hartree–Fock orbitals."], "values": {"cohesive energy": 2.54}, "minus_measured": {"cohesive energy": -0.05}}, {"method": "diffusion Monte Carlo", "program": "QMCPACK 4.4.0; Quantum ESPRESSO 7.5", "structure_from": "r²SCAN+rVV10", "uncertainty_of_the_calculation": {"cohesive energy": 0.09}, "values": {"cohesive energy": 2.54}, "minus_measured": {"cohesive energy": -0.05}}]}, "without_a_value": [{"methods": ["SCAN in VASP"], "why": "Our set-up doesn't run it."}, {"methods": ["AM05 in VASP"], "why": "It ran, and gave no value of this that we count. Its report says: Elemental O couldn't be calculated in AM05, so there is no formation energy."}, {"methods": ["r²SCAN-L in VASP"], "why": "Our set-up doesn't run it."}, {"methods": ["OFR2 in VASP"], "why": "Our set-up doesn't run it."}]}